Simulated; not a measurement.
{"formula": "MnF2", "space_group": "P4_2/mnm", "property": "sound and Debye temperature", "units": {"Debye temperature": "K"}, "notes": ["The starting structure is a measured one from the Crystallography Open Database, with 6 atoms in the primitive cell.", "The ground states with a U are in r²SCAN+U (U = 1.7 eV on Mn) and PBE+U (U = 3.9 eV on Mn).", "Each ground state has the lowest of a few collinear magnetic orders, which needn't be the real crystal's.", "A method without structure_from relaxed the crystal itself. Its time sums all of its runs on this crystal, with any search of magnetic orders. A method with structure_from starts from that ground state, whose runs its time leaves out, and so does one with relaxed_again_from, which then relaxes the crystal by its own method. Runs on elements and free atoms, which many crystals share, are mostly left out too. Machines differ, so like runs' times can differ severalfold. K-points are counted before symmetry."], "caution": "Some of these results are doubtful; see the notes after them.", "measured": [{"quantity": "Debye temperature", "value": 393, "conditions": "from room-temperature elastic constants, on a single crystal", "source": "assessed by Jones, thesis, 1976"}], "calculated": {"the local density approximation": [{"method": "LDA, from the elastic constants", "program": "our DFT code", "structure_from": "LDA", "calculation": "Christoffel's equation for sound", "magnetic_order_of_its_ground_state": "antiferromagnetic", "values": {"Debye temperature": 358}, "minus_measured": {"Debye temperature": -35}, "vCPU_hours": 0.24, "longest_run": "Our DFT code, LDA relaxation in a fixed cell for the elastic constants (6 atoms, 250 k-points, spin-polarised, 3 steps): 24 s on 16 vCPUs (Intel Xeon)"}], "GGAs": [{"method": "AM05, from the elastic constants", "program": "VASP 6.6.1", "structure_from": "AM05", "calculation": "Christoffel's equation for sound", "magnetic_order_of_its_ground_state": "antiferromagnetic", "values": {"Debye temperature": 370}, "minus_measured": {"Debye temperature": -23}}, {"method": "BLYP, from the elastic constants", "program": "our DFT code", "structure_from": "BLYP", "calculation": "Christoffel's equation for sound", "magnetic_order_of_its_ground_state": "antiferromagnetic", "values": {"Debye temperature": 371}, "minus_measured": {"Debye temperature": -22}, "vCPU_hours": 0.13, "longest_run": "Our DFT code, BLYP relaxation in a fixed cell for the elastic constants (6 atoms, 192 k-points, spin-polarised, 4 steps): 16 s on 4 vCPUs (Intel Xeon)"}, {"method": "PBE, from the elastic constants", "program": "our DFT code", "structure_from": "PBE", "calculation": "Christoffel's equation for sound", "magnetic_order_of_its_ground_state": "antiferromagnetic", "values": {"Debye temperature": 366}, "minus_measured": {"Debye temperature": -27}, "vCPU_hours": 0.25, "longest_run": "Our DFT code, PBE relaxation in a fixed cell for the elastic constants (6 atoms, 216 k-points, spin-polarised, 3 steps): 23 s on 16 vCPUs (Intel Xeon)"}, {"method": "PBEsol, from the elastic constants", "program": "our DFT code", "structure_from": "PBEsol", "calculation": "Christoffel's equation for sound", "magnetic_order_of_its_ground_state": "antiferromagnetic", "values": {"Debye temperature": 365}, "minus_measured": {"Debye temperature": -28}, "vCPU_hours": 0.12, "longest_run": "Our DFT code, PBEsol relaxation in a fixed cell for the elastic constants (6 atoms, 216 k-points, spin-polarised, 4 steps): 22 s on 4 vCPUs (Intel Xeon)"}, {"method": "revPBE, from the elastic constants", "program": "our DFT code", "structure_from": "revPBE", "calculation": "Christoffel's equation for sound", "magnetic_order_of_its_ground_state": "antiferromagnetic", "values": {"Debye temperature": 364}, "minus_measured": {"Debye temperature": -29}, "vCPU_hours": 0.27, "longest_run": "Our DFT code, revPBE relaxation in a fixed cell for the elastic constants (6 atoms, 192 k-points, spin-polarised, 3 steps): 31 s on 16 vCPUs (Intel Xeon)"}, {"method": "RPBE, from the elastic constants", "program": "our DFT code", "structure_from": "RPBE", "calculation": "Christoffel's equation for sound", "magnetic_order_of_its_ground_state": "antiferromagnetic", "values": {"Debye temperature": 363}, "minus_measured": {"Debye temperature": -30}, "vCPU_hours": 0.11, "longest_run": "Our DFT code, RPBE relaxation in a fixed cell for the elastic constants (6 atoms, 192 k-points, spin-polarised, 4 steps): 14 s on 4 vCPUs (Intel Xeon)"}], "GGAs with dispersion forces": [{"method": "BEEF-vdW, from the elastic constants", "program": "VASP 6.6.1", "structure_from": "BEEF-vdW", "calculation": "Christoffel's equation for sound", "magnetic_order_of_its_ground_state": "antiferromagnetic", "values": {"Debye temperature": 370}, "minus_measured": {"Debye temperature": -23}}, {"method": "optB86b-vdW, from the elastic constants", "program": "VASP 6.6.1", "structure_from": "optB86b-vdW", "calculation": "Christoffel's equation for sound", "magnetic_order_of_its_ground_state": "antiferromagnetic", "values": {"Debye temperature": 360}, "minus_measured": {"Debye temperature": -33}}, {"method": "optB88-vdW, from the elastic constants", "program": "VASP 6.6.1", "structure_from": "optB88-vdW", "calculation": "Christoffel's equation for sound", "magnetic_order_of_its_ground_state": "antiferromagnetic", "values": {"Debye temperature": 360}, "minus_measured": {"Debye temperature": -33}}, {"method": "PBE+D3, from the elastic constants", "program": "our DFT code", "structure_from": "PBE+D3", "calculation": "Christoffel's equation for sound", "magnetic_order_of_its_ground_state": "antiferromagnetic", "caution": "Some of these results are doubtful; see the notes after them.", "values": {"Debye temperature": 360}, "minus_measured": {"Debye temperature": -33}, "vCPU_hours": 0.15, "longest_run": "Our DFT code, PBE+D3 relaxation in a fixed cell for the elastic constants (6 atoms, 216 k-points, spin-polarised, 4 steps): 34 s on 4 vCPUs (Intel Xeon)"}, {"method": "rev-vdW-DF2, from the elastic constants", "program": "VASP 6.6.1", "structure_from": "rev-vdW-DF2", "calculation": "Christoffel's equation for sound", "magnetic_order_of_its_ground_state": "antiferromagnetic", "values": {"Debye temperature": 361}, "minus_measured": {"Debye temperature": -32}}, {"method": "revPBE+D3, from the elastic constants", "program": "our DFT code", "structure_from": "revPBE+D3", "calculation": "Christoffel's equation for sound", "magnetic_order_of_its_ground_state": "antiferromagnetic", "caution": "Some of these results are doubtful; see the notes after them.", "values": {"Debye temperature": 350}, "minus_measured": {"Debye temperature": -43}, "vCPU_hours": 0.26, "longest_run": "Our DFT code, revPBE+D3 relaxation in a fixed cell for the elastic constants (6 atoms, 216 k-points, spin-polarised, 5 steps): 35 s on 16 vCPUs (Intel Xeon)"}, {"method": "rVV10, from the elastic constants", "program": "VASP 6.6.1", "structure_from": "rVV10", "calculation": "Christoffel's equation for sound", "magnetic_order_of_its_ground_state": "antiferromagnetic", "values": {"Debye temperature": 339}, "minus_measured": {"Debye temperature": -54}}, {"method": "vdW-DF-cx, from the elastic constants", "program": "VASP 6.6.1", "structure_from": "vdW-DF-cx", "calculation": "Christoffel's equation for sound", "magnetic_order_of_its_ground_state": "antiferromagnetic", "values": {"Debye temperature": 362}, "minus_measured": {"Debye temperature": -31}}, {"method": "vdW-DF2, from the elastic constants", "program": "VASP 6.6.1", "structure_from": "vdW-DF2", "calculation": "Christoffel's equation for sound", "magnetic_order_of_its_ground_state": "antiferromagnetic", "values": {"Debye temperature": 358}, "minus_measured": {"Debye temperature": -35}}, {"method": "vdW-DF3-opt2, from the elastic constants", "program": "VASP 6.6.1", "structure_from": "vdW-DF3-opt2", "calculation": "Christoffel's equation for sound", "magnetic_order_of_its_ground_state": "antiferromagnetic", "values": {"Debye temperature": 361}, "minus_measured": {"Debye temperature": -32}}], "meta-GGAs": [{"method": "LAK, from the elastic constants", "program": "VASP 6.6.1", "structure_from": "LAK", "calculation": "Christoffel's equation for sound", "magnetic_order_of_its_ground_state": "antiferromagnetic", "values": {"Debye temperature": 349}, "minus_measured": {"Debye temperature": -44}}, {"method": "MS2, from the elastic constants", "program": "VASP 6.6.1", "structure_from": "MS2", "calculation": "Christoffel's equation for sound", "magnetic_order_of_its_ground_state": "antiferromagnetic", "values": {"Debye temperature": 364}, "minus_measured": {"Debye temperature": -29}}, {"method": "OFR2, from the elastic constants", "program": "VASP 6.6.1", "structure_from": "OFR2", "calculation": "Christoffel's equation for sound", "magnetic_order_of_its_ground_state": "antiferromagnetic", "values": {"Debye temperature": 353}, "minus_measured": {"Debye temperature": -40}}, {"method": "revTPSS, from the elastic constants", "program": "VASP 6.6.1", "structure_from": "revTPSS", "calculation": "Christoffel's equation for sound", "magnetic_order_of_its_ground_state": "antiferromagnetic", "values": {"Debye temperature": 356}, "minus_measured": {"Debye temperature": -37}}, {"method": "r²SCAN+D3, from the elastic constants", "program": "our DFT code", "structure_from": "r²SCAN+D3", "calculation": "Christoffel's equation for sound", "magnetic_order_of_its_ground_state": "antiferromagnetic", "caution": "Some of these results are doubtful; see the notes after them.", "values": {"Debye temperature": 364}, "minus_measured": {"Debye temperature": -29}, "vCPU_hours": 0.28, "longest_run": "Our DFT code, r²SCAN+D3 relaxation in a fixed cell for the elastic constants (6 atoms, 216 k-points, spin-polarised, 4 steps): 39 s on 4 vCPUs (Intel Xeon)"}, {"method": "r²SCAN+D4, from the elastic constants", "program": "our DFT code", "structure_from": "r²SCAN+D4", "calculation": "Christoffel's equation for sound", "magnetic_order_of_its_ground_state": "antiferromagnetic", "values": {"Debye temperature": 367}, "minus_measured": {"Debye temperature": -26}, "vCPU_hours": 0.44, "longest_run": "Our DFT code, r²SCAN+D4 relaxation in a fixed cell for the elastic constants (6 atoms, 216 k-points, spin-polarised, 5 steps): 58 s on 16 vCPUs (Intel Xeon)"}, {"method": "r²SCAN+rVV10, from the elastic constants", "program": "our DFT code", "structure_from": "r²SCAN+rVV10", "calculation": "Christoffel's equation for sound", "magnetic_order_of_its_ground_state": "antiferromagnetic", "values": {"Debye temperature": 353}, "minus_measured": {"Debye temperature": -40}, "vCPU_hours": 0.93, "longest_run": "Our DFT code, r²SCAN+rVV10 relaxation in a fixed cell for the elastic constants (6 atoms, 216 k-points, spin-polarised, 4 steps): 86 s on 16 vCPUs (Intel Xeon)"}, {"method": "r²SCAN, from the elastic constants", "program": "our DFT code", "structure_from": "r²SCAN", "calculation": "Christoffel's equation for sound", "magnetic_order_of_its_ground_state": "antiferromagnetic", "values": {"Debye temperature": 376}, "minus_measured": {"Debye temperature": -17}, "vCPU_hours": 0.42, "longest_run": "Our DFT code, r²SCAN relaxation in a fixed cell for the elastic constants (6 atoms, 216 k-points, spin-polarised, 3 steps): 47 s on 16 vCPUs (Intel Xeon)"}, {"method": "r²SCAN, from the elastic constants", "program": "VASP 6.6.1", "structure_from": "r²SCAN", "calculation": "Christoffel's equation for sound", "magnetic_order_of_its_ground_state": "antiferromagnetic", "values": {"Debye temperature": 368}, "minus_measured": {"Debye temperature": -25}}, {"method": "SCAN, from the elastic constants", "program": "VASP 6.6.1", "structure_from": "SCAN", "calculation": "Christoffel's equation for sound", "magnetic_order_of_its_ground_state": "antiferromagnetic", "values": {"Debye temperature": 384}, "minus_measured": {"Debye temperature": -9}}], "functionals with a Hubbard U": [{"method": "PBE+U, from the elastic constants", "program": "our DFT code", "structure_from": "PBE+U", "calculation": "Christoffel's equation for sound", "magnetic_order_of_its_ground_state": "antiferromagnetic", "values": {"Debye temperature": 372}, "minus_measured": {"Debye temperature": -21}, "vCPU_hours": 0.33, "longest_run": "Our DFT code, PBE+U relaxation in a fixed cell for the elastic constants (6 atoms, 192 k-points, spin-polarised, 4 steps): 70 s on 4 vCPUs (Intel Xeon)"}, {"method": "r²SCAN+U, from the elastic constants", "program": "our DFT code", "structure_from": "r²SCAN+U", "calculation": "Christoffel's equation for sound", "magnetic_order_of_its_ground_state": "antiferromagnetic", "values": {"Debye temperature": 379}, "minus_measured": {"Debye temperature": -14}, "vCPU_hours": 0.42, "longest_run": "Our DFT code, r²SCAN+U relaxation in a fixed cell for the elastic constants (6 atoms, 216 k-points, spin-polarised, 3 steps): 58 s on 16 vCPUs (Intel Xeon)"}], "hybrid functionals": [{"method": "B3LYP, from the polycrystal's moduli", "program": "our DFT code", "structure_from": "B3LYP", "calculation": "small strains in a hybrid", "magnetic_order_of_its_ground_state": "antiferromagnetic", "caution": "Some of these results are doubtful; see the notes after them.", "values": {"Debye temperature": 398}, "minus_measured": {"Debye temperature": 5}, "vCPU_hours": 1.9, "longest_run": "Our DFT code, B3LYP relaxation in a fixed cell for the elastic constants (6 atoms, 54 k-points, spin-polarised, 6 steps): 3.3 min on 16 vCPUs (AMD EPYC)", "notes_on_the_results": {"notes": ["Our DFT code strained the relaxed crystal in B3LYP. Its stresses aren't corrected for its coarse k-mesh, since r²SCAN may not hold this insulator's state."]}}, {"method": "HSE06+D3, from the polycrystal's moduli", "program": "our DFT code", "structure_from": "HSE06+D3", "calculation": "small strains in HSE06", "magnetic_order_of_its_ground_state": "antiferromagnetic", "notes": ["Our DFT code strained the relaxed crystal in HSE06+D3. Its stresses aren't corrected for its coarse k-mesh, since r²SCAN may not hold this insulator's state."], "caution": "Some of these results are doubtful; see the notes after them.", "values": {"Debye temperature": 394}, "minus_measured": {"Debye temperature": 1}, "vCPU_hours": 2.5, "longest_run": "Our DFT code, HSE06+D3 relaxation in a fixed cell for the elastic constants (6 atoms, 64 k-points, spin-polarised, 5 steps): 5.2 min on 16 vCPUs (Intel Xeon)"}, {"method": "HSE06, from the polycrystal's moduli", "program": "our DFT code", "structure_from": "HSE06", "calculation": "small strains in HSE06", "magnetic_order_of_its_ground_state": "antiferromagnetic", "notes": ["Our DFT code strained the relaxed crystal in HSE06. Its stresses aren't corrected for its coarse k-mesh, since r²SCAN may not hold this insulator's state."], "values": {"Debye temperature": 397}, "minus_measured": {"Debye temperature": 4}, "vCPU_hours": 6.4, "longest_run": "Our DFT code, HSE06 relaxation in a fixed cell for the elastic constants (6 atoms, 64 k-points, spin-polarised, 5 steps): 8.9 min on 16 vCPUs (Intel Xeon)"}, {"method": "HSEsol, from the polycrystal's moduli", "program": "our DFT code", "structure_from": "HSEsol", "calculation": "small strains in a hybrid", "magnetic_order_of_its_ground_state": "antiferromagnetic", "caution": "Some of these results are doubtful; see the notes after them.", "values": {"Debye temperature": 398}, "minus_measured": {"Debye temperature": 5}, "vCPU_hours": 1.9, "longest_run": "Our DFT code, HSEsol relaxation in a fixed cell for the elastic constants (6 atoms, 64 k-points, spin-polarised, 5 steps): 2.1 min on 16 vCPUs (AMD EPYC)", "notes_on_the_results": {"notes": ["Our DFT code strained the relaxed crystal in HSEsol. Its stresses aren't corrected for its coarse k-mesh, since r²SCAN may not hold this insulator's state."]}}, {"method": "PBE0, from the polycrystal's moduli", "program": "our DFT code", "structure_from": "PBE0", "calculation": "small strains in a hybrid", "magnetic_order_of_its_ground_state": "antiferromagnetic", "notes": ["Our DFT code strained the relaxed crystal in PBE0. Its stresses aren't corrected for its coarse k-mesh, since r²SCAN may not hold this insulator's state."], "values": {"Debye temperature": 398}, "minus_measured": {"Debye temperature": 5}, "vCPU_hours": 1.6, "longest_run": "Our DFT code, PBE0 relaxation in a fixed cell for the elastic constants (6 atoms, 64 k-points, spin-polarised, 4 steps): 1.8 min on 16 vCPUs (AMD EPYC)"}, {"method": "r²SCAN0, from the polycrystal's moduli", "program": "our DFT code", "structure_from": "r²SCAN0", "calculation": "small strains in a hybrid", "magnetic_order_of_its_ground_state": "antiferromagnetic", "caution": "Some of these results are doubtful; see the notes after them.", "values": {"Debye temperature": 403}, "minus_measured": {"Debye temperature": 10}, "vCPU_hours": 2.4, "longest_run": "Our DFT code, r²SCAN0 relaxation in a fixed cell for the elastic constants (6 atoms, 64 k-points, spin-polarised, 4 steps): 2.1 min on 16 vCPUs (AMD EPYC)", "notes_on_the_results": {"notes": ["Our DFT code strained the relaxed crystal in r²SCAN0. Its stresses aren't corrected for its coarse k-mesh, since r²SCAN may not hold this insulator's state."]}}, {"method": "r²SCANh, from the polycrystal's moduli", "program": "our DFT code", "structure_from": "r²SCANh", "calculation": "small strains in a hybrid", "magnetic_order_of_its_ground_state": "antiferromagnetic", "notes": ["Our DFT code strained the relaxed crystal in r²SCANh. Its stresses aren't corrected for its coarse k-mesh, since r²SCAN may not hold this insulator's state."], "values": {"Debye temperature": 396}, "minus_measured": {"Debye temperature": 3}, "vCPU_hours": 1.8, "longest_run": "Our DFT code, r²SCANh relaxation in a fixed cell for the elastic constants (6 atoms, 64 k-points, spin-polarised, 5 steps): 1.9 min on 16 vCPUs (AMD EPYC)"}]}, "notes_on_the_results": {"notes_on_several_methods": [{"methods": ["PBE+D3, from the elastic constants", "revPBE+D3, from the elastic constants", "r²SCAN+D3, from the elastic constants", "HSE06+D3, from the polycrystal's moduli"], "note": "D3's coefficients change steeply with this crystal's size, which may have given it a false cell, energy, modulus or magnetic order."}]}}